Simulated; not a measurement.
{"formula": "KMo3O9", "space_group": "C2/m", "property": "cell", "units": {"volume": "Å³ per atom", "a": "Å", "b": "Å", "c": "Å", "β": "degrees"}, "notes": ["The measured volume is a single paper's, mostly at room temperature, and other papers' can differ from it by 1 or 2%.", "A calculated cell leaves out zero-point and thermal expansion, unless its method names them.", "The starting structure is a measured one from the Crystallography Open Database, with 26 atoms in the primitive cell.", "The ground states with a U are in r²SCAN+U (U = 2.7 eV on Mo) and PBE+U (U = 4.38 eV on Mo).", "Each ground state has the lowest of a few collinear magnetic orders, which needn't be the real crystal's.", "The measured cell has been carried to the calculated one's setting, which needn't be its paper's.", "A method without structure_from relaxed the crystal itself. Its time sums all of its runs on this crystal, with any search of magnetic orders. A method with structure_from starts from that ground state, whose runs its time leaves out, and so does one with relaxed_again_from, which then relaxes the crystal by its own method. Runs on elements and free atoms, which many crystals share, are mostly left out too. Machines differ, so like runs' times can differ severalfold. K-points are counted before symmetry."], "measured": [{"quantity": "volume", "value": 13.59, "conditions": "at an unlisted temperature", "source": "Zeitschrift für Naturforschung B 32, 365, 1977; COD 7221173"}, {"quantity": "a", "value": 14.299, "conditions": "at an unlisted temperature", "source": "Zeitschrift für Naturforschung B 32, 365, 1977; COD 7221173"}, {"quantity": "b", "value": 7.737, "conditions": "at an unlisted temperature", "source": "Zeitschrift für Naturforschung B 32, 365, 1977; COD 7221173"}, {"quantity": "c", "value": 6.394, "conditions": "at an unlisted temperature", "source": "Zeitschrift für Naturforschung B 32, 365, 1977; COD 7221173"}, {"quantity": "β", "value": 92.62, "conditions": "at an unlisted temperature", "source": "Zeitschrift für Naturforschung B 32, 365, 1977; COD 7221173"}], "calculated": {"the local density approximation": [{"method": "LDA", "program": "our DFT code", "values": {"volume": 12.77, "a": 13.888, "b": 7.622, "c": 6.281, "β": 92.33}, "minus_measured": {"volume": -0.82, "a": -0.411, "b": -0.115, "c": -0.113, "β": -0.29}, "volume_above_measured_percent": -6.0, "magnetic_order": "none", "vCPU_hours": 0.37, "longest_run": "Our DFT code, LDA single point with band energies (26 atoms, 80 k-points, bands at 52 k-points): 34 s on 16 vCPUs (Intel Xeon)"}], "GGAs": [{"method": "AM05", "program": "VASP 6.6.1", "values": {"volume": 14.61, "a": 15.499, "b": 7.661, "c": 6.403, "β": 92.06}, "minus_measured": {"volume": 1.02, "a": 1.2, "b": -0.076, "c": 0.009, "β": -0.56}, "volume_above_measured_percent": 7.5, "magnetic_order": "none"}, {"method": "BLYP", "program": "our DFT code", "caution": "Some of these results are doubtful; see the notes after them.", "values": {"volume": 15.64, "a": 16.105, "b": 7.714, "c": 6.552, "β": 92.35}, "minus_measured": {"volume": 2.05, "a": 1.806, "b": -0.023, "c": 0.158, "β": -0.27}, "volume_above_measured_percent": 15.1, "magnetic_order": "none", "vCPU_hours": 0.41, "longest_run": "Our DFT code, BLYP relaxation (26 atoms, 30 k-points, 11 steps): 18 s on 16 vCPUs (AMD EPYC)", "notes_on_the_results": {"notes": ["Its relaxation moved far from the starting structure, so its bonding may differ from the real crystal's."]}}, {"method": "PBE", "program": "VASP 6.6.1", "values": {"volume": 14.85, "a": 15.515, "b": 7.696, "c": 6.475, "β": 92.62}, "minus_measured": {"volume": 1.26, "a": 1.216, "b": -0.041, "c": 0.081, "β": 0.0}, "volume_above_measured_percent": 9.3, "magnetic_order": "none"}, {"method": "PBE", "program": "our DFT code", "values": {"volume": 14.84, "a": 15.52, "b": 7.69, "c": 6.473, "β": 92.68}, "minus_measured": {"volume": 1.25, "a": 1.221, "b": -0.047, "c": 0.079, "β": 0.06}, "volume_above_measured_percent": 9.2, "magnetic_order": "none", "vCPU_hours": 0.31, "longest_run": "Our DFT code, PBE relaxation (26 atoms, 30 k-points, 9 steps): 18 s on 16 vCPUs (Intel Xeon)"}, {"method": "PBEsol", "program": "our DFT code", "values": {"volume": 13.9, "a": 14.827, "b": 7.659, "c": 6.369, "β": 92.47}, "minus_measured": {"volume": 0.31, "a": 0.528, "b": -0.078, "c": -0.025, "β": -0.15}, "volume_above_measured_percent": 2.3, "magnetic_order": "none", "vCPU_hours": 0.32, "longest_run": "Our DFT code, PBEsol single point (26 atoms, 16 k-points, spin-polarised, light settings): 23 s on 4 vCPUs (AMD EPYC)"}, {"method": "PBEsol", "program": "VASP 6.6.1", "values": {"volume": 13.86, "a": 14.776, "b": 7.666, "c": 6.37, "β": 92.53}, "minus_measured": {"volume": 0.27, "a": 0.477, "b": -0.071, "c": -0.024, "β": -0.09}, "volume_above_measured_percent": 2.0, "magnetic_order": "none"}, {"method": "revPBE", "program": "our DFT code", "values": {"volume": 15.9, "a": 16.418, "b": 7.694, "c": 6.553, "β": 92.65}, "minus_measured": {"volume": 2.31, "a": 2.119, "b": -0.043, "c": 0.159, "β": 0.03}, "volume_above_measured_percent": 17.0, "magnetic_order": "none", "vCPU_hours": 0.57, "longest_run": "Our DFT code, revPBE relaxation (26 atoms, 48 k-points, 5 steps): 33 s on 16 vCPUs (Intel Xeon)"}, {"method": "RPBE", "program": "our DFT code", "values": {"volume": 21.83}, "minus_measured": {"volume": 8.24}, "volume_above_measured_percent": 60.6, "magnetic_order": "none", "vCPU_hours": 0.77, "longest_run": "Our DFT code, RPBE single point with band energies (26 atoms, 48 k-points, bands at 86 k-points): 64 s on 16 vCPUs (Intel Xeon)"}], "GGAs with dispersion forces": [{"method": "BEEF-vdW", "program": "VASP 6.6.1", "values": {"volume": 14.79, "a": 15.368, "b": 7.687, "c": 6.521, "β": 93.15}, "minus_measured": {"volume": 1.2, "a": 1.069, "b": -0.05, "c": 0.127, "β": 0.53}, "volume_above_measured_percent": 8.9, "magnetic_order": "none"}, {"method": "optB86b-vdW", "program": "VASP 6.6.1", "values": {"volume": 13.56, "a": 14.334, "b": 7.701, "c": 6.393, "β": 92.44}, "minus_measured": {"volume": -0.03, "a": 0.035, "b": -0.036, "c": -0.001, "β": -0.18}, "volume_above_measured_percent": -0.2, "magnetic_order": "none"}, {"method": "optB88-vdW", "program": "VASP 6.6.1", "values": {"volume": 13.64, "a": 14.341, "b": 7.716, "c": 6.415, "β": 92.47}, "minus_measured": {"volume": 0.05, "a": 0.042, "b": -0.021, "c": 0.021, "β": -0.15}, "volume_above_measured_percent": 0.4, "magnetic_order": "none"}, {"method": "PBE+D3", "program": "our DFT code", "values": {"volume": 13.87, "a": 14.673, "b": 7.678, "c": 6.412, "β": 92.81}, "minus_measured": {"volume": 0.28, "a": 0.374, "b": -0.059, "c": 0.018, "β": 0.19}, "volume_above_measured_percent": 2.1, "magnetic_order": "none", "vCPU_hours": 0.47, "longest_run": "Our DFT code, PBE+D3 single point with band energies (26 atoms, 72 k-points, bands at 118 k-points): 51 s on 16 vCPUs (Intel Xeon)"}, {"method": "rev-vdW-DF2", "program": "VASP 6.6.1", "values": {"volume": 13.66, "a": 14.422, "b": 7.701, "c": 6.4, "β": 92.52}, "minus_measured": {"volume": 0.07, "a": 0.123, "b": -0.036, "c": 0.006, "β": -0.1}, "volume_above_measured_percent": 0.5, "magnetic_order": "none"}, {"method": "revPBE+D3", "program": "our DFT code", "values": {"volume": 13.97, "a": 14.752, "b": 7.679, "c": 6.423, "β": 92.92}, "minus_measured": {"volume": 0.38, "a": 0.453, "b": -0.058, "c": 0.029, "β": 0.3}, "volume_above_measured_percent": 2.8, "magnetic_order": "none", "vCPU_hours": 0.35, "longest_run": "Our DFT code, revPBE+D3 relaxation (26 atoms, 30 k-points, 9 steps): 31 s on 16 vCPUs (Intel Xeon)"}, {"method": "rVV10", "program": "VASP 6.6.1", "values": {"volume": 13.74, "a": 14.305, "b": 7.751, "c": 6.449, "β": 92.49}, "minus_measured": {"volume": 0.15, "a": 0.006, "b": 0.014, "c": 0.055, "β": -0.13}, "volume_above_measured_percent": 1.1, "magnetic_order": "none"}, {"method": "vdW-DF-cx", "program": "VASP 6.6.1", "values": {"volume": 13.7, "a": 14.522, "b": 7.692, "c": 6.383, "β": 92.41}, "minus_measured": {"volume": 0.11, "a": 0.223, "b": -0.045, "c": -0.011, "β": -0.21}, "volume_above_measured_percent": 0.8, "magnetic_order": "none"}, {"method": "vdW-DF2", "program": "VASP 6.6.1", "values": {"volume": 14.59, "a": 14.889, "b": 7.782, "c": 6.557, "β": 92.94}, "minus_measured": {"volume": 1.0, "a": 0.59, "b": 0.045, "c": 0.163, "β": 0.32}, "volume_above_measured_percent": 7.4, "magnetic_order": "none"}, {"method": "vdW-DF3-opt2", "program": "VASP 6.6.1", "values": {"volume": 13.49, "a": 14.284, "b": 7.697, "c": 6.385, "β": 92.44}, "minus_measured": {"volume": -0.1, "a": -0.015, "b": -0.04, "c": -0.009, "β": -0.18}, "volume_above_measured_percent": -0.8, "magnetic_order": "none"}], "meta-GGAs": [{"method": "LAK", "program": "VASP 6.6.1", "values": {"volume": 13.69, "a": 14.452, "b": 7.661, "c": 6.437, "β": 92.97}, "minus_measured": {"volume": 0.1, "a": 0.153, "b": -0.076, "c": 0.043, "β": 0.35}, "volume_above_measured_percent": 0.7, "magnetic_order": "none"}, {"method": "MS2", "program": "VASP 6.6.1", "values": {"volume": 13.96, "a": 14.826, "b": 7.672, "c": 6.388, "β": 92.55}, "minus_measured": {"volume": 0.37, "a": 0.527, "b": -0.065, "c": -0.006, "β": -0.07}, "volume_above_measured_percent": 2.7, "magnetic_order": "none"}, {"method": "revTPSS", "program": "VASP 6.6.1", "values": {"volume": 14.6, "a": 15.331, "b": 7.726, "c": 6.412, "β": 92.26}, "minus_measured": {"volume": 1.01, "a": 1.032, "b": -0.011, "c": 0.018, "β": -0.36}, "volume_above_measured_percent": 7.4, "magnetic_order": "none"}, {"method": "r²SCAN", "program": "our DFT code", "values": {"volume": 13.74, "a": 14.605, "b": 7.658, "c": 6.397, "β": 92.57}, "minus_measured": {"volume": 0.15, "a": 0.306, "b": -0.079, "c": 0.003, "β": -0.05}, "volume_above_measured_percent": 1.1, "magnetic_order": "none", "vCPU_hours": 0.34, "longest_run": "Our DFT code, r²SCAN single point (26 atoms, 24 k-points, spin-polarised, light settings): 22 s on 4 vCPUs (AMD EPYC)"}, {"method": "r²SCAN", "program": "VASP 6.6.1", "values": {"volume": 13.74, "a": 14.592, "b": 7.662, "c": 6.397, "β": 92.53}, "minus_measured": {"volume": 0.15, "a": 0.293, "b": -0.075, "c": 0.003, "β": -0.09}, "volume_above_measured_percent": 1.1, "magnetic_order": "none"}, {"method": "r²SCAN", "program": "ABINIT 10.8.3", "values": {"volume": 13.79, "a": 14.637, "b": 7.665, "c": 6.397, "β": 92.64}, "minus_measured": {"volume": 0.2, "a": 0.338, "b": -0.072, "c": 0.003, "β": 0.02}, "volume_above_measured_percent": 1.5, "magnetic_order": "none"}, {"method": "r²SCAN+D3", "program": "our DFT code", "values": {"volume": 13.35, "a": 14.253, "b": 7.655, "c": 6.371, "β": 92.43}, "minus_measured": {"volume": -0.24, "a": -0.046, "b": -0.082, "c": -0.023, "β": -0.19}, "volume_above_measured_percent": -1.7, "magnetic_order": "none", "vCPU_hours": 0.43, "longest_run": "Our DFT code, r²SCAN+D3 single point (26 atoms, 24 k-points, spin-polarised, light settings): 49 s on 4 vCPUs (AMD EPYC)"}, {"method": "r²SCAN+D4", "program": "our DFT code", "values": {"volume": 13.45, "a": 14.347, "b": 7.653, "c": 6.376, "β": 92.47}, "minus_measured": {"volume": -0.14, "a": 0.048, "b": -0.084, "c": -0.018, "β": -0.15}, "volume_above_measured_percent": -1.0, "magnetic_order": "none", "vCPU_hours": 0.36, "longest_run": "Our DFT code, r²SCAN+D4 single point (26 atoms, 24 k-points, spin-polarised, light settings): 47 s on 4 vCPUs (AMD EPYC)"}, {"method": "r²SCAN+rVV10", "program": "our DFT code", "values": {"volume": 13.21, "a": 14.118, "b": 7.659, "c": 6.361, "β": 92.35}, "minus_measured": {"volume": -0.38, "a": -0.181, "b": -0.078, "c": -0.033, "β": -0.27}, "volume_above_measured_percent": -2.8, "magnetic_order": "none", "vCPU_hours": 0.43, "longest_run": "Our DFT code, r²SCAN+rVV10 single point with band energies (26 atoms, 72 k-points, bands at 123 k-points): 26 s on 16 vCPUs (Intel Xeon)"}, {"method": "SCAN", "program": "VASP 6.6.1", "values": {"volume": 13.52, "a": 14.402, "b": 7.654, "c": 6.384, "β": 92.62}, "minus_measured": {"volume": -0.07, "a": 0.103, "b": -0.083, "c": -0.01, "β": 0.0}, "volume_above_measured_percent": -0.5, "magnetic_order": "none"}], "functionals with a Hubbard U": [{"method": "PBE+U", "program": "our DFT code", "values": {"volume": 15.06}, "minus_measured": {"volume": 1.47}, "volume_above_measured_percent": 10.8, "magnetic_order": "antiferromagnetic", "vCPU_hours": 4.4, "longest_run": "Our DFT code, PBE+U search for the lowest filling of the orbitals (26 atoms, 9 k-points, spin-polarised, light settings): 3.5 min on 4 vCPUs (AMD EPYC)", "notes_on_the_results": {"notes": ["Its relaxed structure has space group P-1."]}}, {"method": "r²SCAN+U", "program": "our DFT code", "values": {"volume": 13.81, "a": 14.634, "b": 7.666, "c": 6.409, "β": 92.4}, "minus_measured": {"volume": 0.22, "a": 0.335, "b": -0.071, "c": 0.015, "β": -0.22}, "volume_above_measured_percent": 1.7, "magnetic_order": "antiferromagnetic", "vCPU_hours": 2.1, "longest_run": "Our DFT code, r²SCAN+U search for the lowest filling of the orbitals (26 atoms, 9 k-points, spin-polarised, light settings): 3.5 min on 4 vCPUs (AMD EPYC)"}], "hybrid functionals": [{"method": "B3LYP", "program": "our DFT code", "values": {"volume": 14.82, "a": 15.555, "b": 7.662, "c": 6.473, "β": 92.7}, "minus_measured": {"volume": 1.23, "a": 1.256, "b": -0.075, "c": 0.079, "β": 0.08}, "volume_above_measured_percent": 9.1, "magnetic_order": "none", "vCPU_hours": 6.7, "longest_run": "Our DFT code, B3LYP single point (26 atoms, 30 k-points, spin-polarised): 11 min on 16 vCPUs (AMD EPYC)"}, {"method": "HSE06", "program": "our DFT code", "values": {"volume": 14.3, "a": 15.258, "b": 7.627, "c": 6.398, "β": 92.74}, "minus_measured": {"volume": 0.71, "a": 0.959, "b": -0.11, "c": 0.004, "β": 0.12}, "volume_above_measured_percent": 5.2, "magnetic_order": "none", "vCPU_hours": 9.0, "longest_run": "Our DFT code, HSE06 single point (26 atoms, 30 k-points, spin-polarised): 18 min on 16 vCPUs (Intel Xeon)"}, {"method": "HSE06+D3", "program": "our DFT code", "values": {"volume": 13.27, "a": 14.323, "b": 7.612, "c": 6.335, "β": 92.65}, "minus_measured": {"volume": -0.32, "a": 0.024, "b": -0.125, "c": -0.059, "β": 0.03}, "volume_above_measured_percent": -2.4, "magnetic_order": "none", "vCPU_hours": 5.4, "longest_run": "Our DFT code, HSE06+D3 single point (26 atoms, 30 k-points, spin-polarised): 6.0 min on 16 vCPUs (AMD EPYC)"}, {"method": "HSEsol", "program": "our DFT code", "values": {"volume": 13.66, "a": 14.767, "b": 7.607, "c": 6.328, "β": 92.52}, "minus_measured": {"volume": 0.07, "a": 0.468, "b": -0.13, "c": -0.066, "β": -0.1}, "volume_above_measured_percent": 0.5, "magnetic_order": "none", "vCPU_hours": 11, "longest_run": "Our DFT code, HSEsol relaxation (26 atoms, 30 k-points, 8 steps): 12 min on 16 vCPUs (AMD EPYC)"}, {"method": "PBE0", "program": "our DFT code", "values": {"volume": 14.29, "a": 15.243, "b": 7.63, "c": 6.398, "β": 92.72}, "minus_measured": {"volume": 0.7, "a": 0.944, "b": -0.107, "c": 0.004, "β": 0.1}, "volume_above_measured_percent": 5.2, "magnetic_order": "none", "vCPU_hours": 13, "longest_run": "Our DFT code, PBE0 single point (26 atoms, 30 k-points, spin-polarised): 35 min on 16 vCPUs (Intel Xeon)"}, {"method": "r²SCAN0", "program": "our DFT code", "values": {"volume": 13.57, "a": 14.611, "b": 7.61, "c": 6.355, "β": 92.65}, "minus_measured": {"volume": -0.02, "a": 0.312, "b": -0.127, "c": -0.039, "β": 0.03}, "volume_above_measured_percent": -0.1, "magnetic_order": "none", "vCPU_hours": 6.5, "longest_run": "Our DFT code, r²SCAN0 single point (26 atoms, 30 k-points, spin-polarised): 12 min on 16 vCPUs (Intel Xeon)"}, {"method": "r²SCANh", "program": "our DFT code", "values": {"volume": 13.7, "a": 14.64, "b": 7.637, "c": 6.381, "β": 92.64}, "minus_measured": {"volume": 0.11, "a": 0.341, "b": -0.1, "c": -0.013, "β": 0.02}, "volume_above_measured_percent": 0.9, "magnetic_order": "none", "vCPU_hours": 6.7, "longest_run": "Our DFT code, r²SCANh single point (26 atoms, 30 k-points, spin-polarised): 11 min on 16 vCPUs (AMD EPYC)"}]}, "without_a_value": [{"methods": ["r²SCAN-L in VASP"], "why": "Our set-up doesn't run it."}, {"methods": ["OFR2 in VASP"], "why": "Our set-up doesn't run it."}]}